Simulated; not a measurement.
{"formula": "AgInTe2", "space_group": "I-42d", "property": "formation and cohesive energy", "units": {"formation energy": "eV per atom", "cohesive energy": "eV per atom"}, "notes": ["A measured enthalpy of formation is usually for about 298 K, and from the elements in their standard states. It includes zero-point motion and the heat that the compound and its elements take up from 0 K, which a calculated formation energy leaves out.", "The measured volume is a single paper's, mostly at room temperature, and other papers' can differ from it by 1 or 2%.", "The starting structure is a measured one from the Crystallography Open Database, with 8 atoms in the primitive cell.", "A method without structure_from relaxed the crystal itself. Its time sums all of its runs on this crystal, with any search of magnetic orders. A method with structure_from starts from that ground state, whose runs its time leaves out, and so does one with relaxed_again_from, which then relaxes the crystal by its own method. Runs on elements and free atoms, which many crystals share, are mostly left out too. Machines differ, so like runs' times can differ severalfold. K-points are counted before symmetry."], "measured": [{"quantity": "enthalpy of formation", "value": -0.298, "conditions": "at 298 K, by electromotive force measurements, taken here to be of the form with space group I-42d", "source": "Moroz et al., Energies, 2022"}, {"quantity": "cohesive energy", "value": 2.75, "conditions": "as an enthalpy, which we made from the first enthalpy of formation above and the elements' measured enthalpies of atomisation at 298 K", "source": "for the elements, Cox et al., CODATA Key Values for Thermodynamics, 1989; McBride et al., NASA Glenn Coefficients for Calculating Thermodynamic Properties of Individual Species, 2002; Grønvold et al., The Actinide Chalcogenides, 1984, as quoted by Chandrasekharaiah and Margrave, J. Phys. Chem. Ref. Data 23, 499, 1994", "remark": "Vibrations, and the free atoms' spin–orbit coupling, usually put such a value below the cohesive energy that is calculated without them, most of all with light or with heavy elements."}], "calculated": {"the local density approximation": [{"method": "LDA", "program": "our DFT code", "notes": ["Its PAW files were made for PBE, and in tests two programs' LDA formation energies typically differed by 0.01 eV per atom, and by 0.02 in oxides."], "values": {"formation energy": -0.205}, "minus_measured": {"formation energy": 0.093}, "volume_above_measured_percent": -3.5, "vCPU_hours": 0.29, "longest_run": "Our DFT code, LDA relaxation (8 atoms, 147 k-points, 6 steps): 41 s on 4 vCPUs (AMD EPYC)"}], "GGAs": [{"method": "AM05", "program": "VASP 6.6.1", "values": {"formation energy": -0.25}, "minus_measured": {"formation energy": 0.048}, "volume_above_measured_percent": 1.1}, {"method": "BLYP", "program": "our DFT code", "values": {"formation energy": -0.374}, "minus_measured": {"formation energy": -0.076}, "volume_above_measured_percent": 14.1, "vCPU_hours": 0.38, "longest_run": "Our DFT code, BLYP relaxation (8 atoms, 288 k-points, 3 steps): 49 s on 4 vCPUs (AMD EPYC)"}, {"method": "PBE", "program": "VASP 6.6.1", "values": {"formation energy": -0.289}, "minus_measured": {"formation energy": 0.009}, "volume_above_measured_percent": 6.1}, {"method": "PBE", "program": "our DFT code", "values": {"formation energy": -0.29}, "minus_measured": {"formation energy": 0.008}, "volume_above_measured_percent": 6.2, "vCPU_hours": 0.28, "longest_run": "Our DFT code, PBE relaxation (8 atoms, 75 k-points, 6 steps): 33 s on 4 vCPUs (Intel Xeon)"}, {"method": "PBEsol", "program": "our DFT code", "values": {"formation energy": -0.221}, "minus_measured": {"formation energy": 0.077}, "volume_above_measured_percent": -0.1, "vCPU_hours": 0.18, "longest_run": "Our DFT code, PBEsol relaxation (8 atoms, 147 k-points, 6 steps): 41 s on 4 vCPUs (AMD EPYC)"}, {"method": "PBEsol", "program": "VASP 6.6.1", "values": {"formation energy": -0.221}, "minus_measured": {"formation energy": 0.077}, "volume_above_measured_percent": -0.1}, {"method": "revPBE", "program": "our DFT code", "values": {"formation energy": -0.324}, "minus_measured": {"formation energy": -0.026}, "volume_above_measured_percent": 9.7, "vCPU_hours": 0.26, "longest_run": "Our DFT code, revPBE relaxation (8 atoms, 75 k-points, 7 steps): 32 s on 4 vCPUs (AMD EPYC)"}, {"method": "RPBE", "program": "our DFT code", "values": {"formation energy": -0.326}, "minus_measured": {"formation energy": -0.028}, "volume_above_measured_percent": 11.1, "vCPU_hours": 0.29, "longest_run": "Our DFT code, RPBE single point with band energies (8 atoms, 147 k-points, bands at 90 k-points): 34 s on 4 vCPUs (AMD EPYC)"}], "GGAs with dispersion forces": [{"method": "BEEF-vdW", "program": "VASP 6.6.1", "values": {"formation energy": -0.279}, "minus_measured": {"formation energy": 0.019}, "volume_above_measured_percent": 9.6}, {"method": "optB86b-vdW", "program": "VASP 6.6.1", "values": {"formation energy": -0.199}, "minus_measured": {"formation energy": 0.099}, "volume_above_measured_percent": 2.9}, {"method": "optB88-vdW", "program": "VASP 6.6.1", "values": {"formation energy": -0.232}, "minus_measured": {"formation energy": 0.066}, "volume_above_measured_percent": 5.1}, {"method": "PBE+D3", "program": "our DFT code", "values": {"formation energy": -0.184}, "minus_measured": {"formation energy": 0.114}, "volume_above_measured_percent": 1.3, "vCPU_hours": 0.12, "longest_run": "Our DFT code, PBE+D3 relaxation (8 atoms, 75 k-points, 6 steps): 34 s on 4 vCPUs (Intel Xeon)"}, {"method": "rev-vdW-DF2", "program": "VASP 6.6.1", "values": {"formation energy": -0.211}, "minus_measured": {"formation energy": 0.087}, "volume_above_measured_percent": 3.5}, {"method": "revPBE+D3", "program": "our DFT code", "values": {"formation energy": -0.122}, "minus_measured": {"formation energy": 0.176}, "volume_above_measured_percent": 0.0, "vCPU_hours": 0.11, "longest_run": "Our DFT code, revPBE+D3 relaxation (8 atoms, 75 k-points, 6 steps): 28 s on 4 vCPUs (AMD EPYC)"}, {"method": "rVV10", "program": "VASP 6.6.1", "values": {"formation energy": -0.216}, "minus_measured": {"formation energy": 0.082}, "volume_above_measured_percent": 7.2}, {"method": "vdW-DF-cx", "program": "VASP 6.6.1", "values": {"formation energy": -0.173}, "minus_measured": {"formation energy": 0.125}, "volume_above_measured_percent": 1.1}, {"method": "vdW-DF2", "program": "VASP 6.6.1", "values": {"formation energy": -0.297}, "minus_measured": {"formation energy": 0.001}, "volume_above_measured_percent": 16.8}, {"method": "vdW-DF3-opt2", "program": "VASP 6.6.1", "values": {"formation energy": -0.204}, "minus_measured": {"formation energy": 0.094}, "volume_above_measured_percent": 2.7}], "meta-GGAs": [{"method": "LAK", "program": "VASP 6.6.1", "values": {"formation energy": -0.446}, "minus_measured": {"formation energy": -0.148}, "volume_above_measured_percent": 10.6}, {"method": "MS2", "program": "VASP 6.6.1", "values": {"formation energy": -0.24}, "minus_measured": {"formation energy": 0.058}, "volume_above_measured_percent": 0.2}, {"method": "revTPSS", "program": "VASP 6.6.1", "notes": ["In our tests this functional took one or more elements, which it isn't run on, to energies that seem too low by over 0.1 eV per atom. A compound could do the same."], "values": {"formation energy": -0.177}, "minus_measured": {"formation energy": 0.121}, "volume_above_measured_percent": 2.2}, {"method": "r²SCAN", "program": "our DFT code", "values": {"formation energy": -0.375, "cohesive energy": 2.83}, "minus_measured": {"formation energy": -0.077, "cohesive energy": 0.08}, "volume_above_measured_percent": 3.3, "vCPU_hours": 0.14, "longest_run": "Our DFT code, r²SCAN relaxation (8 atoms, 75 k-points, 4 steps): 35 s on 4 vCPUs (Intel Xeon 6975P-C)"}, {"method": "r²SCAN", "program": "VASP 6.6.1", "values": {"formation energy": -0.377, "cohesive energy": 2.83}, "minus_measured": {"formation energy": -0.079, "cohesive energy": 0.08}, "volume_above_measured_percent": 3.2}, {"method": "r²SCAN", "program": "ABINIT 10.8.3", "values": {"formation energy": -0.37}, "minus_measured": {"formation energy": -0.072}, "volume_above_measured_percent": 3.5}, {"method": "r²SCAN+D3", "program": "our DFT code", "values": {"formation energy": -0.335}, "minus_measured": {"formation energy": -0.037}, "volume_above_measured_percent": 1.4, "vCPU_hours": 0.13, "longest_run": "Our DFT code, r²SCAN+D3 relaxation (8 atoms, 75 k-points, 5 steps): 37 s on 4 vCPUs (AMD EPYC)"}, {"method": "r²SCAN+D4", "program": "our DFT code", "values": {"formation energy": -0.35}, "minus_measured": {"formation energy": -0.052}, "volume_above_measured_percent": 1.9, "vCPU_hours": 0.13, "longest_run": "Our DFT code, r²SCAN+D4 relaxation (8 atoms, 75 k-points, 5 steps): 36 s on 4 vCPUs (AMD EPYC)"}, {"method": "r²SCAN+rVV10", "program": "our DFT code", "values": {"formation energy": -0.325, "cohesive energy": 3.03}, "minus_measured": {"formation energy": -0.027, "cohesive energy": 0.28}, "volume_above_measured_percent": 1.3, "vCPU_hours": 0.31, "longest_run": "Our DFT code, r²SCAN+rVV10 relaxation (8 atoms, 75 k-points, 5 steps): 87 s on 4 vCPUs (AMD EPYC)"}, {"method": "SCAN", "program": "VASP 6.6.1", "values": {"formation energy": -0.306}, "minus_measured": {"formation energy": -0.008}, "volume_above_measured_percent": 1.4}, {"method": "r²SCAN+rVV10, corrected for spin–orbit coupling", "program": "our DFT code", "structure_from": "r²SCAN+rVV10", "spin_orbit_shift_from": {"formation energy": "r²SCAN+rVV10+SOC in our DFT code"}, "values": {"formation energy": -0.319}, "minus_measured": {"formation energy": -0.021}, "vCPU_hours": 0.45, "longest_run": "Our DFT code, r²SCAN+rVV10+SOC single point with band energies (8 atoms, 75 k-points, with a search for the band edges over many further k-points): 71 s on 16 vCPUs (AMD EPYC)"}, {"method": "r²SCAN, corrected for spin–orbit coupling", "program": "our DFT code", "structure_from": "r²SCAN", "spin_orbit_shift_from": {"formation energy": "r²SCAN+SOC in our DFT code"}, "values": {"formation energy": -0.369}, "minus_measured": {"formation energy": -0.071}, "vCPU_hours": 0.38, "longest_run": "Our DFT code, r²SCAN+SOC single point with band energies (8 atoms, 75 k-points, with a search for the band edges over many further k-points): 61 s on 16 vCPUs (AMD EPYC)"}], "hybrid functionals": [{"method": "B3LYP", "program": "our DFT code", "values": {"formation energy": -0.467}, "minus_measured": {"formation energy": -0.169}, "volume_above_measured_percent": 9.7, "vCPU_hours": 2.6, "longest_run": "Our DFT code, B3LYP relaxation (8 atoms, 32 k-points, 5 steps): 3.0 min on 16 vCPUs (AMD EPYC)"}, {"method": "HSE06", "program": "our DFT code", "values": {"formation energy": -0.416}, "minus_measured": {"formation energy": -0.118}, "volume_above_measured_percent": 3.6, "vCPU_hours": 2.5, "longest_run": "Our DFT code, HSE06 relaxation (8 atoms, 32 k-points, 4 steps): 1.8 min on 16 vCPUs (AMD EPYC)"}, {"method": "HSE06", "program": "VASP 6.6.1", "values": {"formation energy": -0.422}, "minus_measured": {"formation energy": -0.124}, "volume_above_measured_percent": 3.4}, {"method": "HSE06+D3", "program": "our DFT code", "values": {"formation energy": -0.299}, "minus_measured": {"formation energy": -0.001}, "volume_above_measured_percent": -2.1, "vCPU_hours": 2.6, "longest_run": "Our DFT code, HSE06+D3 relaxation (8 atoms, 32 k-points, 5 steps): 3.2 min on 16 vCPUs (Intel Xeon)"}, {"method": "HSEsol", "program": "our DFT code", "values": {"formation energy": -0.375}, "minus_measured": {"formation energy": -0.077}, "volume_above_measured_percent": -0.6, "vCPU_hours": 2.9, "longest_run": "Our DFT code, HSEsol relaxation (8 atoms, 32 k-points, 5 steps): 3.3 min on 16 vCPUs (AMD EPYC)"}, {"method": "PBE0", "program": "our DFT code", "values": {"formation energy": -0.433}, "minus_measured": {"formation energy": -0.135}, "volume_above_measured_percent": 3.3, "vCPU_hours": 1.8, "longest_run": "Our DFT code, PBE0 single point (8 atoms, 32 k-points, spin-polarised): 1.9 min on 16 vCPUs (AMD EPYC)"}, {"method": "r²SCAN0", "program": "our DFT code", "values": {"formation energy": -0.492}, "minus_measured": {"formation energy": -0.194}, "volume_above_measured_percent": 2.2, "vCPU_hours": 2.4, "longest_run": "Our DFT code, r²SCAN0 relaxation (8 atoms, 32 k-points, 4 steps): 2.8 min on 16 vCPUs (AMD EPYC)"}, {"method": "r²SCANh", "program": "our DFT code", "values": {"formation energy": -0.423}, "minus_measured": {"formation energy": -0.125}, "volume_above_measured_percent": 2.8, "vCPU_hours": 2.0, "longest_run": "Our DFT code, r²SCANh relaxation (8 atoms, 32 k-points, 4 steps): 1.9 min on 16 vCPUs (AMD EPYC)"}, {"method": "HSE06, corrected for spin–orbit coupling", "program": "our DFT code", "structure_from": "HSE06", "spin_orbit_shift_from": {"formation energy": "r²SCAN+SOC in our DFT code"}, "values": {"formation energy": -0.41}, "minus_measured": {"formation energy": -0.112}, "vCPU_hours": 0.59, "longest_run": "Our DFT code, HSE06+SOC single point (8 atoms, 16 k-points): 63 s on 16 vCPUs (AMD EPYC)"}]}, "without_a_value": [{"methods": ["r²SCAN-L in VASP"], "why": "Our set-up doesn't run it."}, {"methods": ["OFR2 in VASP"], "why": "Our set-up doesn't run it."}], "notes_on_the_results": {"notes_on_several_methods": [{"methods": ["PBE+D3", "revPBE+D3", "rVV10", "r²SCAN+D3", "r²SCAN+D4", "HSE06+D3"], "note": "Its formation energy is from fcc Ag (space group Fm-3m), fcc In (space group Fm-3m, not its usual form) and trigonal Te (space group P3_121)."}]}}